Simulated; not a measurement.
{"formula": "AlVTe2O8", "space_group": "P2_1/c", "property": "cell", "units": {"volume": "Å³ per atom", "a": "Å", "b": "Å", "c": "Å", "β": "degrees"}, "notes": ["The measured volume is a single paper's, mostly at room temperature, and other papers' can differ from it by 1 or 2%.", "A calculated cell leaves out zero-point and thermal expansion, unless its method names them.", "The starting structure is a measured one from the Crystallography Open Database, with 48 atoms in the primitive cell.", "The ground states with a U are in PBE+U (U = 2.4 eV on V).", "The measured cell has been carried to the calculated one's setting, which needn't be its paper's.", "A method without structure_from relaxed the crystal itself. Its time sums all of its runs on this crystal, with any search of magnetic orders. A method with structure_from starts from that ground state, whose runs its time leaves out, and so does one with relaxed_again_from, which then relaxes the crystal by its own method. Runs on elements and free atoms, which many crystals share, are mostly left out too. Machines differ, so like runs' times can differ severalfold. K-points are counted before symmetry."], "measured": [{"quantity": "volume", "value": 13.05, "conditions": "at 298 K", "source": "Bae et al., Inorganic Chemistry, 2016; COD 4344686"}, {"quantity": "a", "value": 7.935, "conditions": "at 298 K", "source": "Bae et al., Inorganic Chemistry, 2016; COD 4344686"}, {"quantity": "b", "value": 4.841, "conditions": "at 298 K", "source": "Bae et al., Inorganic Chemistry, 2016; COD 4344686"}, {"quantity": "c", "value": 17.697, "conditions": "at 298 K", "source": "Bae et al., Inorganic Chemistry, 2016; COD 4344686"}, {"quantity": "β", "value": 112.86, "conditions": "at 298 K", "source": "Bae et al., Inorganic Chemistry, 2016; COD 4344686"}], "calculated": {"the local density approximation": [{"method": "LDA", "program": "our DFT code", "values": {"volume": 11.99, "a": 7.625, "b": 4.767, "c": 17.279, "β": 113.57}, "minus_measured": {"volume": -1.06, "a": -0.31, "b": -0.074, "c": -0.418, "β": 0.71}, "volume_above_measured_percent": -8.1, "vCPU_hours": 0.55, "longest_run": "Our DFT code, LDA relaxation (48 atoms, 72 k-points, 2 steps): 21 s on 16 vCPUs (AMD EPYC)"}], "GGAs": [{"method": "AM05", "program": "VASP 6.6.1", "values": {"volume": 13.31, "a": 8.097, "b": 4.851, "c": 17.604, "β": 112.53}, "minus_measured": {"volume": 0.26, "a": 0.162, "b": 0.01, "c": -0.093, "β": -0.33}, "volume_above_measured_percent": 2.0}, {"method": "BLYP", "program": "our DFT code", "values": {"volume": 15.0, "a": 8.672, "b": 4.942, "c": 18.11, "β": 111.89}, "minus_measured": {"volume": 1.95, "a": 0.737, "b": 0.101, "c": 0.413, "β": -0.97}, "volume_above_measured_percent": 15.0, "vCPU_hours": 0.65, "longest_run": "Our DFT code, BLYP relaxation (48 atoms, 16 k-points, 12 steps): 39 s on 16 vCPUs (AMD EPYC)"}, {"method": "PBE", "program": "VASP 6.6.1", "values": {"volume": 14.0, "a": 8.33, "b": 4.891, "c": 17.826, "β": 112.34}, "minus_measured": {"volume": 0.95, "a": 0.395, "b": 0.05, "c": 0.129, "β": -0.52}, "volume_above_measured_percent": 7.2}, {"method": "PBE", "program": "our DFT code", "values": {"volume": 14.0, "a": 8.325, "b": 4.893, "c": 17.839, "β": 112.39}, "minus_measured": {"volume": 0.95, "a": 0.39, "b": 0.052, "c": 0.142, "β": -0.47}, "volume_above_measured_percent": 7.3, "vCPU_hours": 0.51, "longest_run": "Our DFT code, PBE relaxation (48 atoms, 16 k-points, 12 steps): 25 s on 16 vCPUs (AMD EPYC)"}, {"method": "PBEsol", "program": "our DFT code", "values": {"volume": 12.73, "a": 7.844, "b": 4.829, "c": 17.529, "β": 113.02}, "minus_measured": {"volume": -0.32, "a": -0.091, "b": -0.012, "c": -0.168, "β": 0.16}, "volume_above_measured_percent": -2.4, "vCPU_hours": 0.76, "longest_run": "Our DFT code, PBEsol single point with band energies (48 atoms, 18 k-points, bands at 53 k-points): 41 s on 16 vCPUs (Intel Xeon)"}, {"method": "PBEsol", "program": "VASP 6.6.1", "values": {"volume": 12.7, "a": 7.834, "b": 4.829, "c": 17.513, "β": 113.01}, "minus_measured": {"volume": -0.35, "a": -0.101, "b": -0.012, "c": -0.184, "β": 0.15}, "volume_above_measured_percent": -2.6}, {"method": "revPBE", "program": "our DFT code", "caution": "Some of these results are doubtful; see the notes after them.", "values": {"volume": 16.66, "a": 9.571, "b": 4.952, "c": 18.055, "β": 110.84}, "minus_measured": {"volume": 3.61, "a": 1.636, "b": 0.111, "c": 0.358, "β": -2.02}, "volume_above_measured_percent": 27.7, "vCPU_hours": 0.68, "longest_run": "Our DFT code, revPBE relaxation (48 atoms, 16 k-points, 15 steps): 61 s on 16 vCPUs (AMD EPYC)", "notes_on_the_results": {"notes": ["Its relaxation moved far from the starting structure, so its bonding may differ from the real crystal's.", "Its layers, chains or molecules are all but unbound in this functional, so its volume probably depends on where the relaxation stopped."]}}, {"method": "RPBE", "program": "our DFT code", "caution": "Some of these results are doubtful; see the notes after them.", "values": {"volume": 16.56, "a": 9.435, "b": 4.975, "c": 18.125, "β": 110.91}, "minus_measured": {"volume": 3.51, "a": 1.5, "b": 0.134, "c": 0.428, "β": -1.95}, "volume_above_measured_percent": 26.9, "vCPU_hours": 0.95, "longest_run": "Our DFT code, RPBE relaxation (48 atoms, 16 k-points, 14 steps): 93 s on 16 vCPUs (Intel Xeon)", "notes_on_the_results": {"notes": ["Its relaxation moved far from the starting structure, so its bonding may differ from the real crystal's.", "Its layers, chains or molecules are all but unbound in this functional, so its volume probably depends on where the relaxation stopped."]}}], "GGAs with dispersion forces": [{"method": "BEEF-vdW", "program": "VASP 6.6.1", "values": {"volume": 14.25, "a": 8.419, "b": 4.898, "c": 17.93, "β": 112.31}, "minus_measured": {"volume": 1.2, "a": 0.484, "b": 0.057, "c": 0.233, "β": -0.55}, "volume_above_measured_percent": 9.2}, {"method": "optB86b-vdW", "program": "VASP 6.6.1", "values": {"volume": 12.81, "a": 7.866, "b": 4.832, "c": 17.606, "β": 113.22}, "minus_measured": {"volume": -0.24, "a": -0.069, "b": -0.009, "c": -0.091, "β": 0.36}, "volume_above_measured_percent": -1.8}, {"method": "optB88-vdW", "program": "VASP 6.6.1", "values": {"volume": 13.02, "a": 7.939, "b": 4.842, "c": 17.683, "β": 113.21}, "minus_measured": {"volume": -0.03, "a": 0.004, "b": 0.001, "c": -0.014, "β": 0.35}, "volume_above_measured_percent": -0.3}, {"method": "PBE+D3", "program": "our DFT code", "values": {"volume": 12.94, "a": 7.919, "b": 4.837, "c": 17.635, "β": 113.16}, "minus_measured": {"volume": -0.11, "a": -0.016, "b": -0.004, "c": -0.062, "β": 0.3}, "volume_above_measured_percent": -0.9, "vCPU_hours": 0.6, "longest_run": "Our DFT code, PBE+D3 relaxation (48 atoms, 16 k-points, 11 steps): 35 s on 16 vCPUs (AMD EPYC)"}, {"method": "rev-vdW-DF2", "program": "VASP 6.6.1", "values": {"volume": 12.88, "a": 7.891, "b": 4.836, "c": 17.625, "β": 113.18}, "minus_measured": {"volume": -0.17, "a": -0.044, "b": -0.005, "c": -0.072, "β": 0.32}, "volume_above_measured_percent": -1.3}, {"method": "revPBE+D3", "program": "our DFT code", "values": {"volume": 12.86, "a": 7.89, "b": 4.828, "c": 17.639, "β": 113.27}, "minus_measured": {"volume": -0.19, "a": -0.045, "b": -0.013, "c": -0.058, "β": 0.41}, "volume_above_measured_percent": -1.5, "vCPU_hours": 0.74, "longest_run": "Our DFT code, revPBE+D3 single point with band energies (48 atoms, 18 k-points, bands at 38 k-points): 71 s on 16 vCPUs (Intel Xeon)"}, {"method": "rVV10", "program": "VASP 6.6.1", "values": {"volume": 13.19, "a": 7.977, "b": 4.859, "c": 17.777, "β": 113.28}, "minus_measured": {"volume": 0.14, "a": 0.042, "b": 0.018, "c": 0.08, "β": 0.42}, "volume_above_measured_percent": 1.0}, {"method": "vdW-DF-cx", "program": "VASP 6.6.1", "values": {"volume": 12.65, "a": 7.802, "b": 4.825, "c": 17.542, "β": 113.18}, "minus_measured": {"volume": -0.4, "a": -0.133, "b": -0.016, "c": -0.155, "β": 0.32}, "volume_above_measured_percent": -3.1}, {"method": "vdW-DF2", "program": "VASP 6.6.1", "values": {"volume": 14.14, "a": 8.281, "b": 4.914, "c": 18.107, "β": 112.92}, "minus_measured": {"volume": 1.09, "a": 0.346, "b": 0.073, "c": 0.41, "β": 0.06}, "volume_above_measured_percent": 8.4}, {"method": "vdW-DF3-opt2", "program": "VASP 6.6.1", "values": {"volume": 12.74, "a": 7.844, "b": 4.826, "c": 17.581, "β": 113.26}, "minus_measured": {"volume": -0.31, "a": -0.091, "b": -0.015, "c": -0.116, "β": 0.4}, "volume_above_measured_percent": -2.4}], "meta-GGAs": [{"method": "LAK", "program": "VASP 6.6.1", "values": {"volume": 13.41, "a": 8.111, "b": 4.833, "c": 17.802, "β": 112.71}, "minus_measured": {"volume": 0.36, "a": 0.176, "b": -0.008, "c": 0.105, "β": -0.15}, "volume_above_measured_percent": 2.8}, {"method": "MS2", "program": "VASP 6.6.1", "values": {"volume": 12.99, "a": 7.964, "b": 4.826, "c": 17.6, "β": 112.8}, "minus_measured": {"volume": -0.06, "a": 0.029, "b": -0.015, "c": -0.097, "β": -0.06}, "volume_above_measured_percent": -0.4}, {"method": "revTPSS", "program": "VASP 6.6.1", "values": {"volume": 13.01, "a": 7.926, "b": 4.848, "c": 17.635, "β": 112.83}, "minus_measured": {"volume": -0.04, "a": -0.009, "b": 0.007, "c": -0.062, "β": -0.03}, "volume_above_measured_percent": -0.3}, {"method": "r²SCAN", "program": "our DFT code", "values": {"volume": 13.1, "a": 8.009, "b": 4.825, "c": 17.666, "β": 112.89}, "minus_measured": {"volume": 0.05, "a": 0.074, "b": -0.016, "c": -0.031, "β": 0.03}, "volume_above_measured_percent": 0.4, "vCPU_hours": 0.85, "longest_run": "Our DFT code, r²SCAN single point with band energies (48 atoms, 16 k-points, bands at 46 k-points): 46 s on 16 vCPUs (AMD EPYC)"}, {"method": "r²SCAN", "program": "VASP 6.6.1", "values": {"volume": 13.07, "a": 8.002, "b": 4.821, "c": 17.649, "β": 112.85}, "minus_measured": {"volume": 0.02, "a": 0.067, "b": -0.02, "c": -0.048, "β": -0.01}, "volume_above_measured_percent": 0.2}, {"method": "r²SCAN+D3", "program": "our DFT code", "values": {"volume": 12.74, "a": 7.878, "b": 4.803, "c": 17.583, "β": 113.16}, "minus_measured": {"volume": -0.31, "a": -0.057, "b": -0.038, "c": -0.114, "β": 0.3}, "volume_above_measured_percent": -2.3, "vCPU_hours": 0.8, "longest_run": "Our DFT code, r²SCAN+D3 single point with band energies (48 atoms, 18 k-points, bands at 53 k-points): 44 s on 16 vCPUs (AMD EPYC)"}, {"method": "r²SCAN+D4", "program": "our DFT code", "values": {"volume": 12.78, "a": 7.893, "b": 4.806, "c": 17.588, "β": 113.14}, "minus_measured": {"volume": -0.27, "a": -0.042, "b": -0.035, "c": -0.109, "β": 0.28}, "volume_above_measured_percent": -2.1, "vCPU_hours": 1.1, "longest_run": "Our DFT code, r²SCAN+D4 relaxation (48 atoms, 70 k-points, 2 steps): 77 s on 16 vCPUs (Intel Xeon)"}, {"method": "r²SCAN+rVV10", "program": "our DFT code", "values": {"volume": 12.67, "a": 7.846, "b": 4.8, "c": 17.574, "β": 113.23}, "minus_measured": {"volume": -0.38, "a": -0.089, "b": -0.041, "c": -0.123, "β": 0.37}, "volume_above_measured_percent": -2.9, "vCPU_hours": 0.8, "longest_run": "Our DFT code, r²SCAN+rVV10 relaxation (48 atoms, 16 k-points, 10 steps): 44 s on 16 vCPUs (AMD EPYC)"}, {"method": "SCAN", "program": "VASP 6.6.1", "values": {"volume": 12.88, "a": 7.936, "b": 4.809, "c": 17.603, "β": 112.99}, "minus_measured": {"volume": -0.17, "a": 0.001, "b": -0.032, "c": -0.094, "β": 0.13}, "volume_above_measured_percent": -1.3}], "functionals with a Hubbard U": [{"method": "PBE+U", "program": "our DFT code", "values": {"volume": 14.0, "a": 8.321, "b": 4.896, "c": 17.841, "β": 112.42}, "minus_measured": {"volume": 0.95, "a": 0.386, "b": 0.055, "c": 0.144, "β": -0.44}, "volume_above_measured_percent": 7.3, "vCPU_hours": 0.83, "longest_run": "Our DFT code, PBE+U single point (48 atoms, 16 k-points, spin-polarised): 40 s on 16 vCPUs (Intel Xeon)"}], "hybrid functionals": [{"method": "B3LYP", "program": "our DFT code", "values": {"volume": 14.28, "a": 8.473, "b": 4.881, "c": 17.882, "β": 112.05}, "minus_measured": {"volume": 1.23, "a": 0.538, "b": 0.04, "c": 0.185, "β": -0.81}, "volume_above_measured_percent": 9.4, "vCPU_hours": 2.9, "longest_run": "Our DFT code, B3LYP relaxation (48 atoms, 6 k-points, 10 steps): 5.6 min on 16 vCPUs (Intel Xeon)"}, {"method": "HSE06", "program": "our DFT code", "values": {"volume": 13.58, "a": 8.248, "b": 4.839, "c": 17.66, "β": 112.32}, "minus_measured": {"volume": 0.53, "a": 0.313, "b": -0.002, "c": -0.037, "β": -0.54}, "volume_above_measured_percent": 4.1, "vCPU_hours": 3.4, "longest_run": "Our DFT code, HSE06 single point with band energies (48 atoms, 6 k-points, bands at 3 k-points): 2.3 min on 16 vCPUs (Intel Xeon)"}, {"method": "HSE06+D3", "program": "our DFT code", "values": {"volume": 12.52, "a": 7.824, "b": 4.782, "c": 17.464, "β": 113.1}, "minus_measured": {"volume": -0.53, "a": -0.111, "b": -0.059, "c": -0.233, "β": 0.24}, "volume_above_measured_percent": -4.0, "vCPU_hours": 1.7, "longest_run": "Our DFT code, HSE06+D3 relaxation (48 atoms, 8 k-points, 9 steps): 2.3 min on 16 vCPUs (AMD EPYC)"}, {"method": "HSEsol", "program": "our DFT code", "values": {"volume": 12.68, "a": 7.886, "b": 4.793, "c": 17.469, "β": 112.82}, "minus_measured": {"volume": -0.37, "a": -0.049, "b": -0.048, "c": -0.228, "β": -0.04}, "volume_above_measured_percent": -2.8, "vCPU_hours": 6.0, "longest_run": "Our DFT code, HSEsol relaxation (48 atoms, 6 k-points, 10 steps): 15 min on 16 vCPUs (AMD EPYC)"}, {"method": "PBE0", "program": "our DFT code", "values": {"volume": 13.53, "a": 8.222, "b": 4.836, "c": 17.659, "β": 112.31}, "minus_measured": {"volume": 0.48, "a": 0.287, "b": -0.005, "c": -0.038, "β": -0.55}, "volume_above_measured_percent": 3.7, "vCPU_hours": 2.7, "longest_run": "Our DFT code, PBE0 relaxation (48 atoms, 6 k-points, 9 steps): 5.4 min on 16 vCPUs (Intel Xeon)"}, {"method": "r²SCAN0", "program": "our DFT code", "values": {"volume": 12.96, "a": 8.002, "b": 4.796, "c": 17.568, "β": 112.68}, "minus_measured": {"volume": -0.09, "a": 0.067, "b": -0.045, "c": -0.129, "β": -0.18}, "volume_above_measured_percent": -0.7, "vCPU_hours": 1.9, "longest_run": "Our DFT code, r²SCAN0 relaxation (48 atoms, 6 k-points, 8 steps): 1.9 min on 16 vCPUs (AMD EPYC)"}, {"method": "r²SCANh", "program": "our DFT code", "values": {"volume": 13.05, "a": 8.008, "b": 4.813, "c": 17.627, "β": 112.78}, "minus_measured": {"volume": 0.0, "a": 0.073, "b": -0.028, "c": -0.07, "β": -0.08}, "volume_above_measured_percent": 0.0, "vCPU_hours": 1.5, "longest_run": "Our DFT code, r²SCANh relaxation (48 atoms, 6 k-points, 7 steps): 88 s on 16 vCPUs (AMD EPYC)"}]}, "without_a_value": [{"methods": ["r²SCAN in ABINIT"]}, {"methods": ["r²SCAN-L in VASP"], "why": "Our set-up doesn't run it."}, {"methods": ["OFR2 in VASP"], "why": "Our set-up doesn't run it."}]}